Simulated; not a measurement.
{"formula": "LuAl2", "space_group": "Fd-3m", "property": "Sommerfeld coefficient", "units": {"Sommerfeld coefficient": "mJ/(mol K²)"}, "notes": ["A measured coefficient includes the enhancement of the electrons' mass by phonons and by spin fluctuations.", "A value from a ground state's bands leaves out spin–orbit coupling.", "The starting structure is a calculated one from the Materials Project, with 6 atoms in the primitive cell.", "A method without structure_from relaxed the crystal itself. Its time sums all of its runs on this crystal, with any search of magnetic orders. A method with structure_from starts from that ground state, whose runs its time leaves out, and so does one with relaxed_again_from, which then relaxes the crystal by its own method. Runs on elements and free atoms, which many crystals share, are mostly left out too. Machines differ, so like runs' times can differ severalfold. K-points are counted before symmetry."], "measured": [{"quantity": "Sommerfeld coefficient", "value": 5.6, "conditions": "with a small amount of a second phase, below 20 K, from the heat capacity, on a polycrystal", "source": "Hungsberg, thesis, 1970"}], "calculated": {"the local density approximation": [{"method": "LDA's bands alone, averaged over about 0.1 eV", "program": "our DFT code", "values": {"Sommerfeld coefficient": 4.69}, "minus_measured": {"Sommerfeld coefficient": -0.91}, "vCPU_hours": 0.11, "longest_run": "Our DFT code, LDA single point (12 atoms, 256 k-points, spin-polarised, light settings): 13 s on 4 vCPUs (Intel Xeon)"}], "GGAs": [{"method": "AM05's bands alone, averaged over about 0.1 eV", "program": "VASP 6.6.1", "values": {"Sommerfeld coefficient": 4.47}, "minus_measured": {"Sommerfeld coefficient": -1.13}}, {"method": "BLYP's bands alone, averaged over about 0.1 eV", "program": "our DFT code", "values": {"Sommerfeld coefficient": 4.6}, "minus_measured": {"Sommerfeld coefficient": -1.0}, "vCPU_hours": 0.1, "longest_run": "Our DFT code, BLYP single point (12 atoms, 256 k-points, spin-polarised, light settings): 13 s on 4 vCPUs (Intel Xeon)"}, {"method": "PBE's bands alone, averaged over about 0.1 eV", "program": "VASP 6.6.1", "values": {"Sommerfeld coefficient": 4.42}, "minus_measured": {"Sommerfeld coefficient": -1.18}}, {"method": "PBE's bands alone, averaged over about 0.1 eV", "program": "our DFT code", "values": {"Sommerfeld coefficient": 4.48}, "minus_measured": {"Sommerfeld coefficient": -1.12}, "vCPU_hours": 0.08, "longest_run": "Our DFT code, PBE single point (12 atoms, 216 k-points, spin-polarised, light settings): 10 s on 4 vCPUs (AMD EPYC)"}, {"method": "PBEsol's bands alone, averaged over about 0.1 eV", "program": "our DFT code", "values": {"Sommerfeld coefficient": 4.54}, "minus_measured": {"Sommerfeld coefficient": -1.06}, "vCPU_hours": 0.097, "longest_run": "Our DFT code, PBEsol single point (12 atoms, 216 k-points, spin-polarised, light settings): 12 s on 4 vCPUs (AMD EPYC)"}, {"method": "PBEsol's bands alone, averaged over about 0.1 eV", "program": "VASP 6.6.1", "values": {"Sommerfeld coefficient": 4.5}, "minus_measured": {"Sommerfeld coefficient": -1.1}}, {"method": "revPBE's bands alone, averaged over about 0.1 eV", "program": "our DFT code", "values": {"Sommerfeld coefficient": 4.43}, "minus_measured": {"Sommerfeld coefficient": -1.17}, "vCPU_hours": 0.1, "longest_run": "Our DFT code, revPBE single point (12 atoms, 216 k-points, spin-polarised, light settings): 12 s on 4 vCPUs (AMD EPYC)"}, {"method": "RPBE's bands alone, averaged over about 0.1 eV", "program": "our DFT code", "values": {"Sommerfeld coefficient": 4.42}, "minus_measured": {"Sommerfeld coefficient": -1.18}, "vCPU_hours": 0.099, "longest_run": "Our DFT code, RPBE single point (12 atoms, 256 k-points, spin-polarised, light settings): 14 s on 4 vCPUs (Intel Xeon)"}], "GGAs with dispersion forces": [{"method": "BEEF-vdW's bands alone, averaged over about 0.1 eV", "program": "VASP 6.6.1", "values": {"Sommerfeld coefficient": 4.43}, "minus_measured": {"Sommerfeld coefficient": -1.17}}, {"method": "optB86b-vdW's bands alone, averaged over about 0.1 eV", "program": "VASP 6.6.1", "values": {"Sommerfeld coefficient": 4.46}, "minus_measured": {"Sommerfeld coefficient": -1.14}}, {"method": "optB88-vdW's bands alone, averaged over about 0.1 eV", "program": "VASP 6.6.1", "values": {"Sommerfeld coefficient": 4.48}, "minus_measured": {"Sommerfeld coefficient": -1.12}}, {"method": "PBE+D3's bands alone, averaged over about 0.1 eV", "program": "our DFT code", "values": {"Sommerfeld coefficient": 4.49}, "minus_measured": {"Sommerfeld coefficient": -1.11}, "vCPU_hours": 0.09, "longest_run": "Our DFT code, PBE+D3 single point (12 atoms, 216 k-points, spin-polarised, light settings): 10 s on 4 vCPUs (AMD EPYC)"}, {"method": "rev-vdW-DF2's bands alone, averaged over about 0.1 eV", "program": "VASP 6.6.1", "values": {"Sommerfeld coefficient": 4.49}, "minus_measured": {"Sommerfeld coefficient": -1.11}}, {"method": "revPBE+D3's bands alone, averaged over about 0.1 eV", "program": "our DFT code", "values": {"Sommerfeld coefficient": 4.46}, "minus_measured": {"Sommerfeld coefficient": -1.14}, "vCPU_hours": 0.11, "longest_run": "Our DFT code, revPBE+D3 single point (12 atoms, 256 k-points, spin-polarised, light settings): 15 s on 4 vCPUs (Intel Xeon)"}, {"method": "rVV10's bands alone, averaged over about 0.1 eV", "program": "VASP 6.6.1", "values": {"Sommerfeld coefficient": 4.49}, "minus_measured": {"Sommerfeld coefficient": -1.11}}, {"method": "vdW-DF-cx's bands alone, averaged over about 0.1 eV", "program": "VASP 6.6.1", "values": {"Sommerfeld coefficient": 4.48}, "minus_measured": {"Sommerfeld coefficient": -1.12}}, {"method": "vdW-DF2's bands alone, averaged over about 0.1 eV", "program": "VASP 6.6.1", "values": {"Sommerfeld coefficient": 4.54}, "minus_measured": {"Sommerfeld coefficient": -1.06}}, {"method": "vdW-DF3-opt2's bands alone, averaged over about 0.1 eV", "program": "VASP 6.6.1", "values": {"Sommerfeld coefficient": 4.5}, "minus_measured": {"Sommerfeld coefficient": -1.1}}], "meta-GGAs": [{"method": "LAK's bands alone, averaged over about 0.1 eV", "program": "VASP 6.6.1", "values": {"Sommerfeld coefficient": 3.8}, "minus_measured": {"Sommerfeld coefficient": -1.8}}, {"method": "MS2's bands alone, averaged over about 0.1 eV", "program": "VASP 6.6.1", "values": {"Sommerfeld coefficient": 4.14}, "minus_measured": {"Sommerfeld coefficient": -1.46}}, {"method": "OFR2's bands alone, averaged over about 0.1 eV", "program": "VASP 6.6.1", "values": {"Sommerfeld coefficient": 4.19}, "minus_measured": {"Sommerfeld coefficient": -1.41}}, {"method": "r²SCAN's bands alone, averaged over about 0.1 eV", "program": "our DFT code", "values": {"Sommerfeld coefficient": 3.99}, "minus_measured": {"Sommerfeld coefficient": -1.61}, "vCPU_hours": 0.18, "longest_run": "Our DFT code, r²SCAN single point (12 atoms, 216 k-points, spin-polarised, light settings): 10 s on 16 vCPUs (AMD EPYC)"}, {"method": "r²SCAN's bands alone, averaged over about 0.1 eV", "program": "VASP 6.6.1", "values": {"Sommerfeld coefficient": 3.97}, "minus_measured": {"Sommerfeld coefficient": -1.63}}, {"method": "r²SCAN's bands alone, averaged over about 0.1 eV", "program": "ABINIT 10.8.3", "values": {"Sommerfeld coefficient": 3.67}, "minus_measured": {"Sommerfeld coefficient": -1.93}}, {"method": "r²SCAN+D3's bands alone, averaged over about 0.1 eV", "program": "our DFT code", "values": {"Sommerfeld coefficient": 4.0}, "minus_measured": {"Sommerfeld coefficient": -1.6}, "vCPU_hours": 0.16, "longest_run": "Our DFT code, r²SCAN+D3 single point (6 atoms, 7×7×7 k-mesh, spin-polarised, light settings): 8 s on 4 vCPUs (Intel Xeon)"}, {"method": "r²SCAN+D4's bands alone, averaged over about 0.1 eV", "program": "our DFT code", "values": {"Sommerfeld coefficient": 4.0}, "minus_measured": {"Sommerfeld coefficient": -1.6}, "vCPU_hours": 0.16, "longest_run": "Our DFT code, r²SCAN+D4 single point (12 atoms, 256 k-points, spin-polarised, light settings): 9 s on 16 vCPUs (Intel Xeon)"}, {"method": "r²SCAN+rVV10's bands alone, averaged over about 0.1 eV", "program": "our DFT code", "values": {"Sommerfeld coefficient": 3.99}, "minus_measured": {"Sommerfeld coefficient": -1.61}, "vCPU_hours": 0.14, "longest_run": "Our DFT code, r²SCAN+rVV10 single point (6 atoms, 5×5×5 k-mesh, spin-polarised): 8 s on 4 vCPUs (AMD EPYC)"}, {"method": "SCAN's bands alone, averaged over about 0.1 eV", "program": "VASP 6.6.1", "values": {"Sommerfeld coefficient": 4.09}, "minus_measured": {"Sommerfeld coefficient": -1.51}}]}, "without_a_value": [{"methods": ["revTPSS in VASP"], "why": "Our set-up doesn't run it."}, {"methods": ["r²SCAN-L in VASP"], "why": "Our set-up doesn't run it."}]}